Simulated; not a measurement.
{"formula": "LiI", "space_group": "Fm-3m", "property": "heat capacity and entropy", "units": {"heat capacity": "J/(K·mol of atoms)"}, "notes": ["A measured heat capacity is at constant pressure, and so tends to lie above one at constant volume. It also includes any share of the spins and of the conduction electrons.", "The starting structure is a measured one from the Crystallography Open Database, with 2 atoms in the primitive cell.", "A method without structure_from relaxed the crystal itself. Its time sums all of its runs on this crystal, with any search of magnetic orders. A method with structure_from starts from that ground state, whose runs its time leaves out, and so does one with relaxed_again_from, which then relaxes the crystal by its own method. Runs on elements and free atoms, which many crystals share, are mostly left out too. Machines differ, so like runs' times can differ severalfold. K-points are counted before symmetry."], "measured": [{"quantity": "heat capacity", "value": 25.5, "conditions": "at 298 K", "source": "quoted by the CRC Handbook of Chemistry and Physics, 2000"}], "calculated": {"learned potentials": [{"method": "PET-MAD, harmonic, at constant volume, on a structure that the potential relaxed and DFT didn't, at 298 K", "program": "the learned potential PET-MAD", "relaxed_again_from": "r²SCAN+rVV10", "calculation": "harmonic phonons in a learned potential", "values": {"heat capacity": 24.0}, "minus_measured": {"heat capacity": -1.5}, "vCPU_hours": 0.022, "longest_run": "phonopy, phonon spectrum and thermal properties from given force constants (2 atoms): 2 s on 4 vCPUs (AMD EPYC)"}, {"method": "PET-OMAD, harmonic, at constant volume, on a structure that the potential relaxed and DFT didn't, at 298 K", "program": "the learned potential PET-OMAD", "relaxed_again_from": "r²SCAN+rVV10", "calculation": "harmonic phonons in a learned potential", "values": {"heat capacity": 23.9}, "minus_measured": {"heat capacity": -1.6}, "vCPU_hours": 0.02, "longest_run": "phonopy, phonon spectrum and thermal properties from given force constants (2 atoms): 3 s on 4 vCPUs (AMD EPYC)"}, {"method": "PET-OMAD, quasi-harmonic to first order, at constant pressure, on a structure that the potential relaxed and DFT didn't, at 300 K", "program": "the learned potential PET-OMAD", "relaxed_again_from": "r²SCAN+rVV10", "calculation": "quasi-harmonic phonons in a learned potential", "values": {"heat capacity": 26.1}, "minus_measured": {"heat capacity": 0.6}, "vCPU_hours": 0.033, "longest_run": "The learned potential PET-OMAD, relaxation, and quasi-harmonic phonons in supercells (2-atom unit cell): 22 s on 4 vCPUs (AMD EPYC)"}, {"method": "PET-OMat, harmonic, at constant volume, on a structure that the potential relaxed and DFT didn't, at 298 K", "program": "the learned potential PET-OMat", "relaxed_again_from": "r²SCAN+rVV10", "calculation": "harmonic phonons in a learned potential", "values": {"heat capacity": 24.2}, "minus_measured": {"heat capacity": -1.3}, "vCPU_hours": 0.022, "longest_run": "phonopy, phonon spectrum and thermal properties from given force constants (2 atoms): 3 s on 4 vCPUs (AMD EPYC)"}], "GGAs": [{"method": "PBEsol, quasi-harmonic to first order, at constant pressure, with the electrons' part, if any, at 300 K, on the crystal relaxed again in that", "program": "The DFT code; the learned potential PET-OMAD; the learned potential PET-MAD; the learned potential PET-OMat", "relaxed_again_from": "r²SCAN+rVV10", "calculation": "quasi-harmonic phonons", "notes": ["Learned potentials only chose its wavevectors and screened its stability."], "values": {"heat capacity": 26.3}, "minus_measured": {"heat capacity": 0.8}, "vCPU_hours": 0.24, "longest_run": "PBEsol single point (8 atoms, 4×4×4 k-mesh): 15 s on 4 vCPUs (Intel Xeon)"}], "meta-GGAs": [{"method": "r²SCAN+rVV10, quasi-harmonic to first order, at constant pressure, with the electrons' part, if any, at 300 K", "program": "The DFT code; the learned potential PET-OMAD; the learned potential PET-MAD; the learned potential PET-OMat", "structure_from": "r²SCAN+rVV10", "calculation": "quasi-harmonic phonons", "notes": ["Learned potentials only chose its wavevectors and screened its stability."], "values": {"heat capacity": 26.4}, "minus_measured": {"heat capacity": 0.9}, "vCPU_hours": 1.4, "longest_run": "r²SCAN+rVV10 single point (8 atoms, 4×4×4 k-mesh): 3.8 min on 4 vCPUs (Intel Xeon)"}]}, "without_a_value": [{"methods": ["quasi-harmonic phonons in a learned potential (potential: PET-MAD)", "quasi-harmonic phonons in a learned potential (potential: PET-OMat)"], "why": "It ran, and gave no value of this that we count. Its report says: The expansion isn't settled, since some modes change so steeply with strain that the approximation fails by 300 K, as it does near a soft mode or in a very anharmonic crystal."}]}